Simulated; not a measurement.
{"formula": "TiF3", "space_group": "R-3c", "property": "cell", "units": {"volume": "Å³ per atom", "a": "Å", "c": "Å"}, "notes": ["The measured volume is a single paper's, mostly at room temperature, and other papers' can differ from it by 1 or 2%.", "A calculated cell leaves out zero-point and thermal expansion, unless its method names them.", "The starting structure is a measured one from the Crystallography Open Database, with 8 atoms in the primitive cell.", "The ground states with a U are in r²SCAN+U (U = 1.4 eV on Ti).", "Each ground state has the lowest of a few collinear magnetic orders, which needn't be the real crystal's.", "A method without structure_from relaxed the crystal itself. Its time sums all of its runs on this crystal, with any search of magnetic orders. A method with structure_from starts from that ground state, whose runs its time leaves out, and so does one with relaxed_again_from, which then relaxes the crystal by its own method. Runs on elements and free atoms, which many crystals share, are mostly left out too. Machines differ, so like runs' times can differ severalfold. K-points are counted before symmetry."], "notes_on_several_methods": [{"methods": ["LDA", "BLYP", "PBE", "PBEsol", "revPBE", "RPBE", "BEEF-vdW", "optB86b-vdW", "optB88-vdW", "PBE+D3", "rev-vdW-DF2", "revPBE+D3", "rVV10", "vdW-DF-cx", "vdW-DF2", "vdW-DF3-opt2", "revTPSS", "r²SCAN in ABINIT 10.8.3", "SCAN"], "note": "The ground state's runs didn't search the filling of the open d or f shell, so a state of lower energy, perhaps with a gap, may have been missed."}], "measured": [{"quantity": "volume", "value": 14.54, "conditions": "at an unlisted temperature", "source": "Hoppe and Becker, Zeitschrift für anorganische und allgemeine Chemie 568, 126, 1989; COD 1540115"}, {"quantity": "a", "value": 5.434, "conditions": "at an unlisted temperature", "source": "Hoppe and Becker, Zeitschrift für anorganische und allgemeine Chemie 568, 126, 1989; COD 1540115"}, {"quantity": "c", "value": 13.642, "conditions": "at an unlisted temperature", "source": "Hoppe and Becker, Zeitschrift für anorganische und allgemeine Chemie 568, 126, 1989; COD 1540115"}], "calculated": {"learned potentials": [{"method": "MACE-MPA-0 (a learned potential that was trained on PBE), at its own relaxed structure and not DFT's", "program": "UPET 0.3.1; MACE 0.3.16; ASE 3.30", "calculation": "a look by learned potentials", "qualified_as": {"volume": "in space group Pm-3m"}, "values": {"volume": 15.52}, "minus_measured": {"volume": 0.98}, "vCPU_hours": 0.57, "longest_run": "The learned potentials MACE-MPA-0, PET-MAD, PET-OMat and PET-OMATPES, relaxation in each (60 atoms): 1.7 min on 4 vCPUs (AMD EPYC)", "time_is_shared_with": ["PET-OMATPES", "PET-OMat"]}, {"method": "PET-OMat (a learned potential that was trained on PBE), at its own relaxed structure and not DFT's", "program": "UPET 0.3.1; MACE 0.3.16; ASE 3.30", "calculation": "a look by learned potentials", "qualified_as": {"volume": "in space group Pm-3m"}, "values": {"volume": 15.43}, "minus_measured": {"volume": 0.89}, "vCPU_hours": 0.57, "longest_run": "The learned potentials MACE-MPA-0, PET-MAD, PET-OMat and PET-OMATPES, relaxation in each (60 atoms): 1.7 min on 4 vCPUs (AMD EPYC)", "time_is_shared_with": ["PET-OMATPES", "MACE-MPA-0"]}, {"method": "PET-OMATPES (a learned potential that was trained on r²SCAN), at its own relaxed structure and not DFT's", "program": "UPET 0.3.1; MACE 0.3.16; ASE 3.30", "calculation": "a look by learned potentials", "qualified_as": {"volume": "in space group Pm-3m"}, "values": {"volume": 15.16}, "minus_measured": {"volume": 0.62}, "vCPU_hours": 0.57, "longest_run": "The learned potentials MACE-MPA-0, PET-MAD, PET-OMat and PET-OMATPES, relaxation in each (60 atoms): 1.7 min on 4 vCPUs (AMD EPYC)", "time_is_shared_with": ["PET-OMat", "MACE-MPA-0"]}], "the local density approximation": [{"method": "LDA", "program": "our DFT code", "values": {"volume": 14.22}, "minus_measured": {"volume": -0.32}, "volume_above_measured_percent": -2.1, "magnetic_order": "antiferromagnetic, undecided", "vCPU_hours": 0.84, "longest_run": "Our DFT code, LDA relaxation (16 atoms, 196 k-points, spin-polarised, 7 steps): 41 s on 16 vCPUs (AMD EPYC)"}], "GGAs": [{"method": "BLYP", "program": "our DFT code", "values": {"volume": 15.68}, "minus_measured": {"volume": 1.14}, "volume_above_measured_percent": 7.9, "magnetic_order": "ferromagnetic", "vCPU_hours": 1.0, "longest_run": "Our DFT code, BLYP relaxation (32 atoms, 256 k-points, spin-polarised, 4 steps): 59 s on 16 vCPUs (AMD EPYC)"}, {"method": "PBE", "program": "VASP 6.6.1", "values": {"volume": 15.35}, "minus_measured": {"volume": 0.81}, "volume_above_measured_percent": 5.6, "magnetic_order": "ferromagnetic"}, {"method": "PBE", "program": "our DFT code", "values": {"volume": 15.36}, "minus_measured": {"volume": 0.82}, "volume_above_measured_percent": 5.6, "magnetic_order": "ferromagnetic", "vCPU_hours": 0.86, "longest_run": "Our DFT code, PBE relaxation (32 atoms, 105 k-points, spin-polarised, 7 steps): 28 s on 16 vCPUs (AMD EPYC)"}, {"method": "PBEsol", "program": "our DFT code", "values": {"volume": 14.83}, "minus_measured": {"volume": 0.29}, "volume_above_measured_percent": 2.0, "magnetic_order": "ferromagnetic", "vCPU_hours": 0.59, "longest_run": "Our DFT code, PBEsol relaxation (32 atoms, 256 k-points, spin-polarised, 3 steps): 34 s on 16 vCPUs (AMD EPYC)"}, {"method": "PBEsol", "program": "VASP 6.6.1", "values": {"volume": 14.82}, "minus_measured": {"volume": 0.28}, "volume_above_measured_percent": 1.9, "magnetic_order": "ferromagnetic"}, {"method": "revPBE", "program": "our DFT code", "values": {"volume": 15.74}, "minus_measured": {"volume": 1.2}, "volume_above_measured_percent": 8.3, "magnetic_order": "ferromagnetic", "vCPU_hours": 0.66, "longest_run": "Our DFT code, revPBE single point (8 atoms, 98 k-points, spin-polarised, light settings): 62 s on 4 vCPUs (AMD EPYC)"}, {"method": "RPBE", "program": "our DFT code", "values": {"volume": 15.86}, "minus_measured": {"volume": 1.32}, "volume_above_measured_percent": 9.1, "magnetic_order": "ferromagnetic", "vCPU_hours": 1.1, "longest_run": "Our DFT code, RPBE single point (8 atoms, 98 k-points, spin-polarised, light settings): 62 s on 4 vCPUs (AMD EPYC)"}], "GGAs with dispersion forces": [{"method": "BEEF-vdW", "program": "VASP 6.6.1", "values": {"volume": 15.61}, "minus_measured": {"volume": 1.07}, "volume_above_measured_percent": 7.4, "magnetic_order": "ferromagnetic"}, {"method": "optB86b-vdW", "program": "VASP 6.6.1", "values": {"volume": 14.53, "a": 5.437, "c": 13.62}, "minus_measured": {"volume": -0.01, "a": 0.003, "c": -0.022}, "volume_above_measured_percent": -0.1, "magnetic_order": "ferromagnetic"}, {"method": "optB88-vdW", "program": "VASP 6.6.1", "values": {"volume": 14.29, "a": 5.383, "c": 13.662}, "minus_measured": {"volume": -0.25, "a": -0.051, "c": 0.02}, "volume_above_measured_percent": -1.7, "magnetic_order": "ferromagnetic"}, {"method": "PBE+D3", "program": "our DFT code", "values": {"volume": 15.17}, "minus_measured": {"volume": 0.63}, "volume_above_measured_percent": 4.4, "magnetic_order": "ferromagnetic", "vCPU_hours": 1.5, "longest_run": "Our DFT code, PBE+D3 relaxation (16 atoms, 150 k-points, spin-polarised, 16 steps): 72 s on 16 vCPUs (AMD EPYC)"}, {"method": "rev-vdW-DF2", "program": "VASP 6.6.1", "values": {"volume": 15.12, "a": 5.551, "c": 13.598}, "minus_measured": {"volume": 0.58, "a": 0.117, "c": -0.044}, "volume_above_measured_percent": 4.0, "magnetic_order": "ferromagnetic"}, {"method": "revPBE+D3", "program": "our DFT code", "values": {"volume": 14.52, "a": 5.413, "c": 13.728}, "minus_measured": {"volume": -0.02, "a": -0.021, "c": 0.086}, "volume_above_measured_percent": -0.1, "magnetic_order": "ferromagnetic", "vCPU_hours": 0.88, "longest_run": "Our DFT code, revPBE+D3 single point (32 atoms, 256 k-points, spin-polarised): 48 s on 16 vCPUs (Intel Xeon)"}, {"method": "rVV10", "program": "VASP 6.6.1", "values": {"volume": 15.2, "a": 5.549, "c": 13.68}, "minus_measured": {"volume": 0.66, "a": 0.115, "c": 0.038}, "volume_above_measured_percent": 4.6, "magnetic_order": "ferromagnetic"}, {"method": "vdW-DF-cx", "program": "VASP 6.6.1", "values": {"volume": 14.98, "a": 5.532, "c": 13.568}, "minus_measured": {"volume": 0.44, "a": 0.098, "c": -0.074}, "volume_above_measured_percent": 3.1, "magnetic_order": "ferromagnetic"}, {"method": "vdW-DF2", "program": "VASP 6.6.1", "values": {"volume": 15.84, "a": 5.637, "c": 13.812}, "minus_measured": {"volume": 1.3, "a": 0.203, "c": 0.17}, "volume_above_measured_percent": 9.0, "magnetic_order": "ferromagnetic"}, {"method": "vdW-DF3-opt2", "program": "VASP 6.6.1", "values": {"volume": 15.02, "a": 5.539, "c": 13.568}, "minus_measured": {"volume": 0.48, "a": 0.105, "c": -0.074}, "volume_above_measured_percent": 3.3, "magnetic_order": "ferromagnetic"}], "meta-GGAs": [{"method": "LAK", "program": "VASP 6.6.1", "values": {"volume": 13.69, "a": 5.242, "c": 13.809}, "minus_measured": {"volume": -0.85, "a": -0.192, "c": 0.167}, "volume_above_measured_percent": -5.8, "magnetic_order": "ferromagnetic, undecided"}, {"method": "MS2", "program": "VASP 6.6.1", "values": {"volume": 15.02}, "minus_measured": {"volume": 0.48}, "volume_above_measured_percent": 3.3, "magnetic_order": "ferromagnetic", "notes_on_the_results": {"notes": ["Its relaxed structure has space group C2/c."]}}, {"method": "OFR2", "program": "VASP 6.6.1", "values": {"volume": 13.42, "a": 5.186, "c": 13.824}, "minus_measured": {"volume": -1.12, "a": -0.248, "c": 0.182}, "volume_above_measured_percent": -7.7, "magnetic_order": "antiferromagnetic"}, {"method": "revTPSS", "program": "VASP 6.6.1", "values": {"volume": 15.16}, "minus_measured": {"volume": 0.62}, "volume_above_measured_percent": 4.3, "magnetic_order": "ferromagnetic"}, {"method": "r²SCAN", "program": "our DFT code", "values": {"volume": 14.27, "a": 5.35, "c": 13.81}, "minus_measured": {"volume": -0.27, "a": -0.084, "c": 0.168}, "volume_above_measured_percent": -1.9, "magnetic_order": "ferromagnetic", "vCPU_hours": 2.4, "longest_run": "Our DFT code, r²SCAN relaxation (32 atoms, 54 k-points, spin-polarised, 13 steps): 2.4 min on 16 vCPUs (Intel Xeon)"}, {"method": "r²SCAN", "program": "VASP 6.6.1", "values": {"volume": 14.39, "a": 5.428, "c": 13.531}, "minus_measured": {"volume": -0.15, "a": -0.006, "c": -0.111}, "volume_above_measured_percent": -1.0, "magnetic_order": "ferromagnetic"}, {"method": "r²SCAN+D3", "program": "our DFT code", "values": {"volume": 13.19, "a": 5.118, "c": 13.951}, "minus_measured": {"volume": -1.35, "a": -0.316, "c": 0.309}, "volume_above_measured_percent": -9.3, "magnetic_order": "ferromagnetic", "vCPU_hours": 6.0, "longest_run": "Our DFT code, r²SCAN+D3 relaxation (8 atoms, 7×7×7 k-mesh, spin-polarised, 19 steps): 6.8 min on 16 vCPUs (Intel Xeon)"}, {"method": "r²SCAN+D4", "program": "our DFT code", "values": {"volume": 13.97, "a": 5.286, "c": 13.853}, "minus_measured": {"volume": -0.57, "a": -0.148, "c": 0.211}, "volume_above_measured_percent": -3.9, "magnetic_order": "ferromagnetic", "vCPU_hours": 3.0, "longest_run": "Our DFT code, r²SCAN+D4 relaxation (8 atoms, 7×7×7 k-mesh, spin-polarised, 12 steps): 4.1 min on 16 vCPUs (Intel Xeon)"}, {"method": "r²SCAN+rVV10", "program": "our DFT code", "values": {"volume": 12.98, "a": 5.07, "c": 13.992}, "minus_measured": {"volume": -1.56, "a": -0.364, "c": 0.35}, "volume_above_measured_percent": -10.7, "magnetic_order": "ferromagnetic", "vCPU_hours": 6.9, "longest_run": "Our DFT code, r²SCAN+rVV10 relaxation (8 atoms, 7×7×7 k-mesh, spin-polarised, 20 steps): 6.8 min on 16 vCPUs (AMD EPYC)"}, {"method": "r²SCAN-L", "program": "VASP 6.6.1", "values": {"volume": 14.1, "a": 5.315, "c": 13.831}, "minus_measured": {"volume": -0.44, "a": -0.119, "c": 0.189}, "volume_above_measured_percent": -3.0, "magnetic_order": "antiferromagnetic"}, {"method": "SCAN", "program": "VASP 6.6.1", "values": {"volume": 14.88, "a": 5.52, "c": 13.532}, "minus_measured": {"volume": 0.34, "a": 0.086, "c": -0.11}, "volume_above_measured_percent": 2.3, "magnetic_order": "ferromagnetic"}], "functionals with a Hubbard U": [{"method": "r²SCAN+U", "program": "our DFT code", "values": {"volume": 13.82}, "minus_measured": {"volume": -0.72}, "volume_above_measured_percent": -4.9, "magnetic_order": "ferromagnetic", "vCPU_hours": 1.7, "longest_run": "Our DFT code, r²SCAN+U relaxation (8 atoms, 108 k-points, spin-polarised, 24 steps): 84 s on 4 vCPUs (AMD EPYC)", "notes_on_the_results": {"notes": ["Its relaxed structure has space group C2/c."]}}], "hybrid functionals": [{"method": "B3LYP", "program": "our DFT code", "values": {"volume": 15.58}, "minus_measured": {"volume": 1.04}, "volume_above_measured_percent": 7.2, "magnetic_order": "ferromagnetic, undecided", "vCPU_hours": 6.3, "longest_run": "Our DFT code, B3LYP single point (16 atoms, 32 k-points, spin-polarised): 4.7 min on 16 vCPUs (AMD EPYC)"}, {"method": "HSE06", "program": "our DFT code", "values": {"volume": 15.31, "a": 5.571, "c": 13.669}, "minus_measured": {"volume": 0.77, "a": 0.137, "c": 0.027}, "volume_above_measured_percent": 5.3, "magnetic_order": "ferromagnetic, undecided", "vCPU_hours": 6.9, "longest_run": "Our DFT code, HSE06 relaxation (16 atoms, 32 k-points, spin-polarised, 12 steps): 5.5 min on 16 vCPUs (Intel Xeon)"}, {"method": "HSE06+D3", "program": "our DFT code", "values": {"volume": 13.56, "a": 5.205, "c": 13.87}, "minus_measured": {"volume": -0.98, "a": -0.229, "c": 0.228}, "volume_above_measured_percent": -6.7, "magnetic_order": "ferromagnetic, undecided", "vCPU_hours": 8.9, "longest_run": "Our DFT code, r²SCAN+rVV10 relaxation (8 atoms, 7×7×7 k-mesh, spin-polarised, 20 steps): 6.8 min on 16 vCPUs (AMD EPYC)"}, {"method": "HSEsol", "program": "our DFT code", "values": {"volume": 14.87, "a": 5.52, "c": 13.528}, "minus_measured": {"volume": 0.33, "a": 0.086, "c": -0.114}, "volume_above_measured_percent": 2.3, "magnetic_order": "ferromagnetic, undecided", "vCPU_hours": 29, "longest_run": "Our DFT code, HSEsol relaxation (16 atoms, 32 k-points, spin-polarised, 13 steps): 59 min on 16 vCPUs (AMD EPYC)"}, {"method": "PBE0", "program": "our DFT code", "values": {"volume": 15.28, "a": 5.569, "c": 13.659}, "minus_measured": {"volume": 0.74, "a": 0.135, "c": 0.017}, "volume_above_measured_percent": 5.1, "magnetic_order": "ferromagnetic, undecided", "vCPU_hours": 6.9, "longest_run": "Our DFT code, PBE0 single point (16 atoms, 32 k-points, spin-polarised): 7.0 min on 16 vCPUs (Intel Xeon)"}, {"method": "r²SCAN0", "program": "our DFT code", "values": {"volume": 14.27, "a": 5.367, "c": 13.727}, "minus_measured": {"volume": -0.27, "a": -0.067, "c": 0.085}, "volume_above_measured_percent": -1.9, "magnetic_order": "ferromagnetic, undecided", "vCPU_hours": 5.9, "longest_run": "Our DFT code, r²SCAN0 single point (16 atoms, 32 k-points, spin-polarised): 4.1 min on 16 vCPUs (AMD EPYC)"}, {"method": "r²SCANh", "program": "our DFT code", "values": {"volume": 14.25, "a": 5.35, "c": 13.794}, "minus_measured": {"volume": -0.29, "a": -0.084, "c": 0.152}, "volume_above_measured_percent": -2.0, "magnetic_order": "ferromagnetic", "vCPU_hours": 6.6, "longest_run": "Our DFT code, r²SCANh single point (16 atoms, 32 k-points, spin-polarised): 9.4 min on 16 vCPUs (Intel Xeon)"}]}, "without_a_value": [{"methods": ["AM05 in VASP"], "why": "It gave no result. The electrons did not reach self-consistency."}], "notes_on_the_results": {"notes_on_several_methods": [{"methods": ["LDA", "BLYP", "PBE", "PBEsol", "revPBE", "RPBE", "BEEF-vdW", "PBE+D3", "revTPSS", "r²SCAN in ABINIT 10.8.3", "B3LYP"], "note": "Its relaxed structure has space group Pm-3m."}, {"methods": ["rev-vdW-DF2", "vdW-DF2", "vdW-DF3-opt2", "SCAN", "HSE06"], "note": "Its relaxed structure has space group Pm-3m, to within 0.1 Å."}]}}